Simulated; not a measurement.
{"formula": "Ta", "space_group": "Im-3m", "property": "stiffness", "units": {"bulk modulus": "GPa", "isotropic shear modulus": "GPa", "elastic constant C₁₁": "GPa", "elastic constant C₁₂": "GPa", "elastic constant C₄₄": "GPa", "hardness": "GPa"}, "notes": ["Crystals usually soften as they warm, so a modulus that is measured at room temperature tends to lie below the true one at 0 K.", "A hardness depends on the load, and on the sample's defects and grain size.", "The starting structure is a measured one from the Crystallography Open Database, with 1 atom in the primitive cell.", "A method without structure_from relaxed the crystal itself. Its time sums all of its runs on this crystal, with any search of magnetic orders. A method with structure_from starts from that ground state, whose runs its time leaves out, and so does one with relaxed_again_from, which then relaxes the crystal by its own method. Runs on elements and free atoms, which many crystals share, are mostly left out too. Machines differ, so like runs' times can differ severalfold. K-points are counted before symmetry."], "caution": "Some of these results are doubtful; see the notes after them.", "measured": [{"quantity": "bulk modulus", "value": 196, "conditions": "at 25 °C, by ultrasonic pulse superposition, on a single crystal", "source": "Katahara, thesis, 1977"}, {"quantity": "isotropic shear modulus", "value": 68.8, "conditions": "at room temperature, by ultrasonic interferometry, on a polycrystal", "source": "Li et al., Annual Report, DoE/NNSA Grant DEFG5206NA2621, 2008"}, {"quantity": "isotropic Poisson's ratio", "value": 0.34, "conditions": "at room temperature", "source": "quoted by Wikipedia"}, {"quantity": "elastic constant C₁₁", "value": 266, "conditions": "at 25 °C, by ultrasonic pulse superposition, on a single crystal", "source": "Katahara, thesis, 1977"}, {"quantity": "elastic constant C₁₂", "value": 160.9, "conditions": "at 25 °C, by ultrasonic pulse superposition, on a single crystal", "source": "Katahara, thesis, 1977"}, {"quantity": "elastic constant C₄₄", "value": 82.5, "conditions": "at 25 °C, by ultrasonic pulse superposition, on a single crystal", "source": "Katahara, thesis, 1977"}, {"quantity": "slope of the bulk modulus with pressure", "value": 3.83, "conditions": "by ultrasound up to 0.5 GPa", "source": "quoted by Dewaele et al., arXiv:cond-mat/0403080, 2004"}, {"quantity": "hardness", "value": 0.932, "conditions": "a Vickers hardness", "source": "quoted by Temesi et al., Materials, 2024"}], "calculated": {"learned potentials": [{"method": "PET-MAD, Reuss's bound at 300 K, on a structure that the potential relaxed and DFT didn't", "program": "the learned potential PET-MAD", "relaxed_again_from": "r²SCAN", "calculation": "quasi-harmonic phonons in a learned potential", "values": {"bulk modulus": 136}, "details": {"bulk modulus": "and 137.1 at 0 K without vibrations"}, "minus_measured": {"bulk modulus": -60}, "vCPU_hours": 0.05, "longest_run": "The learned potential PET-MAD, relaxation, and quasi-harmonic phonons in supercells (1-atom unit cell): 31 s on 4 vCPUs (AMD EPYC)"}, {"method": "PET-OMAD, Reuss's bound at 300 K, on a structure that the potential relaxed and DFT didn't", "program": "the learned potential PET-OMAD", "relaxed_again_from": "r²SCAN", "calculation": "quasi-harmonic phonons in a learned potential", "values": {"bulk modulus": 174}, "details": {"bulk modulus": "and 177.7 at 0 K without vibrations"}, "minus_measured": {"bulk modulus": -22}, "vCPU_hours": 0.036, "longest_run": "The learned potential PET-OMAD, relaxation, and quasi-harmonic phonons in supercells (1-atom unit cell): 22 s on 4 vCPUs (AMD EPYC)"}, {"method": "PET-OMat, Reuss's bound at 300 K, on a structure that the potential relaxed and DFT didn't", "program": "the learned potential PET-OMat", "relaxed_again_from": "r²SCAN", "calculation": "quasi-harmonic phonons in a learned potential", "values": {"bulk modulus": 183}, "details": {"bulk modulus": "and 187.4 at 0 K without vibrations"}, "minus_measured": {"bulk modulus": -13}, "vCPU_hours": 0.039, "longest_run": "The learned potential PET-OMat, relaxation, and quasi-harmonic phonons in supercells (1-atom unit cell): 23 s on 4 vCPUs (AMD EPYC)"}], "the local density approximation": [{"method": "LDA", "program": "our DFT code", "structure_from": "LDA", "calculation": "small strains", "values": {"bulk modulus": 219, "isotropic shear modulus": 68.6, "isotropic Poisson's ratio": 0.358, "elastic constant C₁₁": 303, "elastic constant C₁₂": 177, "elastic constant C₄₄": 72.7}, "minus_measured": {"bulk modulus": 23, "isotropic shear modulus": -0.2, "isotropic Poisson's ratio": 0.018, "elastic constant C₁₁": 37, "elastic constant C₁₂": 16, "elastic constant C₄₄": -9.8}, "vCPU_hours": 0.018, "longest_run": "Our DFT code, LDA relaxation in a fixed cell for the elastic constants (1 atom, 29×29×29 k-mesh, 1 step): 10 s on 4 vCPUs (AMD EPYC)"}], "GGAs": [{"method": "AM05", "program": "VASP 6.6.1", "structure_from": "AM05", "calculation": "small strains", "values": {"bulk modulus": 209, "isotropic shear modulus": 68.4, "isotropic Poisson's ratio": 0.353, "elastic constant C₁₁": 283, "elastic constant C₁₂": 172, "elastic constant C₄₄": 79.1}, "minus_measured": {"bulk modulus": 13, "isotropic shear modulus": -0.4, "isotropic Poisson's ratio": 0.013, "elastic constant C₁₁": 17, "elastic constant C₁₂": 11, "elastic constant C₄₄": -3.4}}, {"method": "BLYP", "program": "our DFT code", "structure_from": "BLYP", "calculation": "small strains", "values": {"bulk modulus": 183, "isotropic shear modulus": 50.3, "isotropic Poisson's ratio": 0.374, "elastic constant C₁₁": 242, "elastic constant C₁₂": 153, "elastic constant C₄₄": 54.4}, "minus_measured": {"bulk modulus": -13, "isotropic shear modulus": -18.5, "isotropic Poisson's ratio": 0.034, "elastic constant C₁₁": -24, "elastic constant C₁₂": -8, "elastic constant C₄₄": -28.1}, "vCPU_hours": 0.02, "longest_run": "Our DFT code, BLYP relaxation in a fixed cell for the elastic constants (1 atom, 28×28×28 k-mesh, 1 step): 9 s on 4 vCPUs (AMD EPYC)"}, {"method": "PBE", "program": "our DFT code", "structure_from": "PBE", "calculation": "small strains", "values": {"bulk modulus": 196, "isotropic shear modulus": 64.9, "isotropic Poisson's ratio": 0.351, "elastic constant C₁₁": 265, "elastic constant C₁₂": 162, "elastic constant C₄₄": 75.5}, "minus_measured": {"bulk modulus": 0, "isotropic shear modulus": -3.9, "isotropic Poisson's ratio": 0.011, "elastic constant C₁₁": -1, "elastic constant C₁₂": 1, "elastic constant C₄₄": -7.0}, "vCPU_hours": 0.012, "longest_run": "Our DFT code, PBE relaxation in a fixed cell for the elastic constants (1 atom, 28×28×28 k-mesh, 1 step): 6 s on 4 vCPUs (AMD EPYC)"}, {"method": "PBEsol", "program": "our DFT code", "structure_from": "PBEsol", "calculation": "small strains", "values": {"bulk modulus": 208, "isotropic shear modulus": 68.9, "isotropic Poisson's ratio": 0.351, "elastic constant C₁₁": 286, "elastic constant C₁₂": 170, "elastic constant C₄₄": 77.1}, "minus_measured": {"bulk modulus": 12, "isotropic shear modulus": 0.1, "isotropic Poisson's ratio": 0.011, "elastic constant C₁₁": 20, "elastic constant C₁₂": 9, "elastic constant C₄₄": -5.4}, "vCPU_hours": 0.013, "longest_run": "Our DFT code, PBEsol relaxation in a fixed cell for the elastic constants (1 atom, 29×29×29 k-mesh, 1 step): 6 s on 4 vCPUs (AMD EPYC)"}, {"method": "PBEsol, Reuss's bound at 300 K, on the crystal relaxed again in that", "program": "Our DFT code; the learned potential PET-OMAD; the learned potential PET-MAD; the learned potential PET-OMat", "relaxed_again_from": "r²SCAN", "calculation": "quasi-harmonic phonons", "notes": ["Learned potentials only chose its wavevectors and screened its stability."], "values": {"bulk modulus": 203}, "details": {"bulk modulus": "and 207.1 at 0 K without vibrations"}, "minus_measured": {"bulk modulus": 7}, "vCPU_hours": 0.22, "longest_run": "Our DFT code, PBEsol single point (8 atoms, 196 k-points): 12 s on 4 vCPUs (AMD EPYC)"}, {"method": "revPBE", "program": "our DFT code", "structure_from": "revPBE", "calculation": "small strains", "values": {"bulk modulus": 191, "isotropic shear modulus": 63.6, "isotropic Poisson's ratio": 0.35, "elastic constant C₁₁": 257, "elastic constant C₁₂": 158, "elastic constant C₄₄": 75.3}, "minus_measured": {"bulk modulus": -5, "isotropic shear modulus": -5.2, "isotropic Poisson's ratio": 0.01, "elastic constant C₁₁": -9, "elastic constant C₁₂": -3, "elastic constant C₄₄": -7.2}, "vCPU_hours": 0.016, "longest_run": "Our DFT code, revPBE relaxation in a fixed cell for the elastic constants (1 atom, 28×28×28 k-mesh, 1 step): 8 s on 4 vCPUs (AMD EPYC)"}, {"method": "RPBE", "program": "our DFT code", "structure_from": "RPBE", "calculation": "small strains", "values": {"bulk modulus": 189, "isotropic shear modulus": 63.1, "isotropic Poisson's ratio": 0.349, "elastic constant C₁₁": 253, "elastic constant C₁₂": 156, "elastic constant C₄₄": 75.3}, "minus_measured": {"bulk modulus": -7, "isotropic shear modulus": -5.7, "isotropic Poisson's ratio": 0.009, "elastic constant C₁₁": -13, "elastic constant C₁₂": -5, "elastic constant C₄₄": -7.2}, "vCPU_hours": 0.02, "longest_run": "Our DFT code, RPBE relaxation in a fixed cell for the elastic constants (1 atom, 28×28×28 k-mesh, 1 step): 9 s on 4 vCPUs (AMD EPYC)"}], "GGAs with dispersion forces": [{"method": "BEEF-vdW", "program": "VASP 6.6.1", "structure_from": "BEEF-vdW", "calculation": "small strains", "values": {"bulk modulus": 197, "isotropic shear modulus": 64.4, "isotropic Poisson's ratio": 0.353, "elastic constant C₁₁": 259, "elastic constant C₁₂": 166, "elastic constant C₄₄": 80.2}, "minus_measured": {"bulk modulus": 1, "isotropic shear modulus": -4.4, "isotropic Poisson's ratio": 0.013, "elastic constant C₁₁": -7, "elastic constant C₁₂": 5, "elastic constant C₄₄": -2.3}}, {"method": "optB86b-vdW", "program": "VASP 6.6.1", "structure_from": "optB86b-vdW", "calculation": "small strains", "values": {"bulk modulus": 205, "isotropic shear modulus": 64.6, "isotropic Poisson's ratio": 0.358, "elastic constant C₁₁": 277, "elastic constant C₁₂": 169, "elastic constant C₄₄": 72.6}, "minus_measured": {"bulk modulus": 9, "isotropic shear modulus": -4.2, "isotropic Poisson's ratio": 0.018, "elastic constant C₁₁": 11, "elastic constant C₁₂": 8, "elastic constant C₄₄": -9.9}}, {"method": "optB88-vdW", "program": "VASP 6.6.1", "structure_from": "optB88-vdW", "calculation": "small strains", "values": {"bulk modulus": 199, "isotropic shear modulus": 57.1, "isotropic Poisson's ratio": 0.369, "elastic constant C₁₁": 262, "elastic constant C₁₂": 168, "elastic constant C₄₄": 64.8}, "minus_measured": {"bulk modulus": 3, "isotropic shear modulus": -11.7, "isotropic Poisson's ratio": 0.029, "elastic constant C₁₁": -4, "elastic constant C₁₂": 7, "elastic constant C₄₄": -17.7}}, {"method": "PBE+D3", "program": "our DFT code", "structure_from": "PBE+D3", "calculation": "small strains", "values": {"bulk modulus": 207, "isotropic shear modulus": 71.3, "isotropic Poisson's ratio": 0.345, "elastic constant C₁₁": 284, "elastic constant C₁₂": 168, "elastic constant C₄₄": 82.2}, "minus_measured": {"bulk modulus": 11, "isotropic shear modulus": 2.5, "isotropic Poisson's ratio": 0.005, "elastic constant C₁₁": 18, "elastic constant C₁₂": 7, "elastic constant C₄₄": -0.3}, "vCPU_hours": 0.018, "longest_run": "Our DFT code, PBE+D3 relaxation in a fixed cell for the elastic constants (1 atom, 29×29×29 k-mesh, 1 step): 10 s on 4 vCPUs (AMD EPYC)"}, {"method": "rev-vdW-DF2", "program": "VASP 6.6.1", "structure_from": "rev-vdW-DF2", "calculation": "small strains", "values": {"bulk modulus": 203, "isotropic shear modulus": 64.8, "isotropic Poisson's ratio": 0.356, "elastic constant C₁₁": 276, "elastic constant C₁₂": 166, "elastic constant C₄₄": 72.4}, "minus_measured": {"bulk modulus": 7, "isotropic shear modulus": -4.0, "isotropic Poisson's ratio": 0.016, "elastic constant C₁₁": 10, "elastic constant C₁₂": 5, "elastic constant C₄₄": -10.1}}, {"method": "revPBE+D3", "program": "our DFT code", "structure_from": "revPBE+D3", "calculation": "small strains", "values": {"bulk modulus": 210, "isotropic shear modulus": 75.3, "isotropic Poisson's ratio": 0.34, "elastic constant C₁₁": 290, "elastic constant C₁₂": 170, "elastic constant C₄₄": 87.5}, "minus_measured": {"bulk modulus": 14, "isotropic shear modulus": 6.5, "isotropic Poisson's ratio": 0.0, "elastic constant C₁₁": 24, "elastic constant C₁₂": 9, "elastic constant C₄₄": 5.0}, "vCPU_hours": 0.017, "longest_run": "Our DFT code, revPBE+D3 relaxation in a fixed cell for the elastic constants (1 atom, 29×29×29 k-mesh, 1 step): 9 s on 4 vCPUs (AMD EPYC)"}, {"method": "rVV10", "program": "VASP 6.6.1", "structure_from": "rVV10", "calculation": "small strains", "values": {"bulk modulus": 196, "isotropic shear modulus": 66.3, "isotropic Poisson's ratio": 0.348, "elastic constant C₁₁": 260, "elastic constant C₁₂": 165, "elastic constant C₄₄": 83.0}, "minus_measured": {"bulk modulus": 0, "isotropic shear modulus": -2.5, "isotropic Poisson's ratio": 0.008, "elastic constant C₁₁": -6, "elastic constant C₁₂": 4, "elastic constant C₄₄": 0.5}}, {"method": "vdW-DF-cx", "program": "VASP 6.6.1", "structure_from": "vdW-DF-cx", "calculation": "small strains", "values": {"bulk modulus": 209, "isotropic shear modulus": 66.9, "isotropic Poisson's ratio": 0.355, "elastic constant C₁₁": 284, "elastic constant C₁₂": 172, "elastic constant C₄₄": 75.0}, "minus_measured": {"bulk modulus": 13, "isotropic shear modulus": -1.9, "isotropic Poisson's ratio": 0.015, "elastic constant C₁₁": 18, "elastic constant C₁₂": 11, "elastic constant C₄₄": -7.5}}, {"method": "vdW-DF2", "program": "VASP 6.6.1", "structure_from": "vdW-DF2", "calculation": "small strains", "values": {"bulk modulus": 182, "isotropic shear modulus": 55.2, "isotropic Poisson's ratio": 0.362, "elastic constant C₁₁": 238, "elastic constant C₁₂": 153, "elastic constant C₄₄": 65.6}, "minus_measured": {"bulk modulus": -14, "isotropic shear modulus": -13.6, "isotropic Poisson's ratio": 0.022, "elastic constant C₁₁": -28, "elastic constant C₁₂": -8, "elastic constant C₄₄": -16.9}}, {"method": "vdW-DF3-opt2", "program": "VASP 6.6.1", "structure_from": "vdW-DF3-opt2", "calculation": "small strains", "values": {"bulk modulus": 205, "isotropic shear modulus": 64.3, "isotropic Poisson's ratio": 0.358, "elastic constant C₁₁": 278, "elastic constant C₁₂": 169, "elastic constant C₄₄": 71.9}, "minus_measured": {"bulk modulus": 9, "isotropic shear modulus": -4.5, "isotropic Poisson's ratio": 0.018, "elastic constant C₁₁": 12, "elastic constant C₁₂": 8, "elastic constant C₄₄": -10.6}}], "meta-GGAs": [{"method": "LAK", "program": "VASP 6.6.1", "structure_from": "LAK", "calculation": "small strains", "values": {"bulk modulus": 194, "isotropic shear modulus": 65.5, "isotropic Poisson's ratio": 0.348, "elastic constant C₁₁": 249, "elastic constant C₁₂": 166, "elastic constant C₄₄": 88.9}, "minus_measured": {"bulk modulus": -2, "isotropic shear modulus": -3.3, "isotropic Poisson's ratio": 0.008, "elastic constant C₁₁": -17, "elastic constant C₁₂": 5, "elastic constant C₄₄": 6.4}}, {"method": "MS2", "program": "VASP 6.6.1", "structure_from": "MS2", "calculation": "small strains", "values": {"bulk modulus": 209, "isotropic shear modulus": 67.5, "isotropic Poisson's ratio": 0.354, "elastic constant C₁₁": 284, "elastic constant C₁₂": 172, "elastic constant C₄₄": 76.4}, "minus_measured": {"bulk modulus": 13, "isotropic shear modulus": -1.3, "isotropic Poisson's ratio": 0.014, "elastic constant C₁₁": 18, "elastic constant C₁₂": 11, "elastic constant C₄₄": -6.1}}, {"method": "OFR2", "program": "VASP 6.6.1", "structure_from": "OFR2", "calculation": "small strains", "values": {"bulk modulus": 208, "isotropic shear modulus": 65.6, "isotropic Poisson's ratio": 0.357, "elastic constant C₁₁": 281, "elastic constant C₁₂": 171, "elastic constant C₄₄": 73.9}, "minus_measured": {"bulk modulus": 12, "isotropic shear modulus": -3.2, "isotropic Poisson's ratio": 0.017, "elastic constant C₁₁": 15, "elastic constant C₁₂": 10, "elastic constant C₄₄": -8.6}}, {"method": "revTPSS", "program": "VASP 6.6.1", "structure_from": "revTPSS", "calculation": "small strains", "values": {"bulk modulus": 210, "isotropic shear modulus": 71.8, "isotropic Poisson's ratio": 0.346, "elastic constant C₁₁": 284, "elastic constant C₁₂": 172, "elastic constant C₄₄": 84.7}, "minus_measured": {"bulk modulus": 14, "isotropic shear modulus": 3.0, "isotropic Poisson's ratio": 0.006, "elastic constant C₁₁": 18, "elastic constant C₁₂": 11, "elastic constant C₄₄": 2.2}}, {"method": "r²SCAN", "program": "our DFT code", "structure_from": "r²SCAN", "calculation": "small strains", "values": {"bulk modulus": 204, "isotropic shear modulus": 66.4, "isotropic Poisson's ratio": 0.353, "elastic constant C₁₁": 275, "elastic constant C₁₂": 168, "elastic constant C₄₄": 76.7}, "minus_measured": {"bulk modulus": 8, "isotropic shear modulus": -2.4, "isotropic Poisson's ratio": 0.013, "elastic constant C₁₁": 9, "elastic constant C₁₂": 7, "elastic constant C₄₄": -5.8}, "vCPU_hours": 0.13, "longest_run": "Our DFT code, r²SCAN relaxation in a fixed cell for the elastic constants (1 atom, 28×28×28 k-mesh, 1 step): 15 s on 16 vCPUs (AMD EPYC)"}, {"method": "r²SCAN", "program": "VASP 6.6.1", "structure_from": "r²SCAN", "calculation": "small strains", "values": {"bulk modulus": 204, "isotropic shear modulus": 63.6, "isotropic Poisson's ratio": 0.359, "elastic constant C₁₁": 269, "elastic constant C₁₂": 172, "elastic constant C₄₄": 76.2}, "minus_measured": {"bulk modulus": 8, "isotropic shear modulus": -5.2, "isotropic Poisson's ratio": 0.019, "elastic constant C₁₁": 3, "elastic constant C₁₂": 11, "elastic constant C₄₄": -6.3}}, {"method": "r²SCAN+D3", "program": "our DFT code", "structure_from": "r²SCAN+D3", "calculation": "small strains", "values": {"bulk modulus": 209, "isotropic shear modulus": 69.4, "isotropic Poisson's ratio": 0.35, "elastic constant C₁₁": 284, "elastic constant C₁₂": 171, "elastic constant C₄₄": 79.4}, "minus_measured": {"bulk modulus": 13, "isotropic shear modulus": 0.6, "isotropic Poisson's ratio": 0.01, "elastic constant C₁₁": 18, "elastic constant C₁₂": 10, "elastic constant C₄₄": -3.1}, "vCPU_hours": 0.089, "longest_run": "Our DFT code, r²SCAN+D3 relaxation in a fixed cell for the elastic constants (1 atom, 29×29×29 k-mesh, 1 step): 12 s on 16 vCPUs (Intel Xeon)"}, {"method": "r²SCAN+D4", "program": "our DFT code", "structure_from": "r²SCAN+D4", "calculation": "small strains", "values": {"bulk modulus": 205, "isotropic shear modulus": 67.2, "isotropic Poisson's ratio": 0.353, "elastic constant C₁₁": 278, "elastic constant C₁₂": 169, "elastic constant C₄₄": 77.4}, "minus_measured": {"bulk modulus": 9, "isotropic shear modulus": -1.6, "isotropic Poisson's ratio": 0.013, "elastic constant C₁₁": 12, "elastic constant C₁₂": 8, "elastic constant C₄₄": -5.1}, "vCPU_hours": 0.059, "longest_run": "Our DFT code, r²SCAN+D4 relaxation in a fixed cell for the elastic constants (1 atom, 28×28×28 k-mesh, 1 step): 7 s on 16 vCPUs (AMD EPYC)"}, {"method": "r²SCAN+rVV10", "program": "our DFT code", "structure_from": "r²SCAN+rVV10", "calculation": "small strains", "values": {"bulk modulus": 208, "isotropic shear modulus": 68.9, "isotropic Poisson's ratio": 0.351, "elastic constant C₁₁": 282, "elastic constant C₁₂": 170, "elastic constant C₄₄": 79.2}, "minus_measured": {"bulk modulus": 12, "isotropic shear modulus": 0.1, "isotropic Poisson's ratio": 0.011, "elastic constant C₁₁": 16, "elastic constant C₁₂": 9, "elastic constant C₄₄": -3.3}, "vCPU_hours": 0.071, "longest_run": "Our DFT code, r²SCAN+rVV10 relaxation in a fixed cell for the elastic constants (1 atom, 29×29×29 k-mesh, 1 step): 8 s on 16 vCPUs (AMD EPYC)"}, {"method": "r²SCAN, Reuss's bound at 300 K", "program": "Our DFT code; the learned potential PET-OMAD; the learned potential PET-MAD; the learned potential PET-OMat", "structure_from": "r²SCAN", "calculation": "quasi-harmonic phonons", "notes": ["Learned potentials only chose its wavevectors and screened its stability."], "values": {"bulk modulus": 198}, "details": {"bulk modulus": "and 201.4 at 0 K without vibrations"}, "minus_measured": {"bulk modulus": 2}, "vCPU_hours": 0.68, "longest_run": "Our DFT code, r²SCAN single point (8 atoms, 200 k-points): 50 s on 4 vCPUs (AMD EPYC)"}, {"method": "SCAN", "program": "VASP 6.6.1", "structure_from": "SCAN", "calculation": "small strains", "values": {"bulk modulus": 208, "isotropic shear modulus": 54.7, "isotropic Poisson's ratio": 0.379, "elastic constant C₁₁": 285, "elastic constant C₁₂": 169, "elastic constant C₄₄": 52.7}, "minus_measured": {"bulk modulus": 12, "isotropic shear modulus": -14.1, "isotropic Poisson's ratio": 0.039, "elastic constant C₁₁": 19, "elastic constant C₁₂": 8, "elastic constant C₄₄": -29.8}}], "hybrid functionals": [{"method": "B3LYP", "program": "our DFT code", "structure_from": "B3LYP", "calculation": "small strains in a hybrid", "notes": ["Our DFT code strained the relaxed crystal in B3LYP. Its stresses are corrected for a coarse k-mesh by runs of r²SCAN.", "With unscreened exchange a metal's shear constants may be further off."], "caution": "Some of these results are doubtful; see the notes after them.", "values": {"bulk modulus": 200, "isotropic shear modulus": 67.5, "isotropic Poisson's ratio": 0.348, "elastic constant C₁₁": 274, "elastic constant C₁₂": 162, "elastic constant C₄₄": 76.6}, "minus_measured": {"bulk modulus": 4, "isotropic shear modulus": -1.3, "isotropic Poisson's ratio": 0.008, "elastic constant C₁₁": 8, "elastic constant C₁₂": 1, "elastic constant C₄₄": -5.9}, "vCPU_hours": 1.6, "longest_run": "Our DFT code, B3LYP single point for the elastic constants (1 atom, 16×16×16 k-mesh): 2.1 min on 16 vCPUs (Intel Xeon)", "notes_on_the_results": {"notes": ["With 4,096 k-points on the coarse mesh in place of 2,744, the bulk and shear moduli are 201 and 58.4 GPa, and single strains' stiffnesses move by up to 18%."]}}, {"method": "HSE06", "program": "our DFT code", "structure_from": "HSE06", "calculation": "small strains in HSE06", "notes": ["Our DFT code strained the relaxed crystal in HSE06. Its stresses are corrected for a coarse k-mesh by runs of r²SCAN."], "caution": "Some of these results are doubtful; see the notes after them.", "values": {"bulk modulus": 204, "isotropic shear modulus": 69.0, "isotropic Poisson's ratio": 0.348, "elastic constant C₁₁": 275, "elastic constant C₁₂": 169, "elastic constant C₄₄": 82.5}, "minus_measured": {"bulk modulus": 8, "isotropic shear modulus": 0.2, "isotropic Poisson's ratio": 0.008, "elastic constant C₁₁": 9, "elastic constant C₁₂": 8, "elastic constant C₄₄": 0.0}, "vCPU_hours": 1.9, "longest_run": "Our DFT code, HSE06 single point for the elastic constants (1 atom, 16×16×16 k-mesh): 3.4 min on 16 vCPUs (AMD EPYC)", "notes_on_the_results": {"notes": ["With 4,096 k-points on the coarse mesh in place of 2,744, the bulk and shear moduli are 209 and 71.5 GPa, and single strains' stiffnesses move by up to 5%."]}}, {"method": "HSE06+D3", "program": "our DFT code", "structure_from": "HSE06+D3", "calculation": "small strains in HSE06", "notes": ["Our DFT code strained the relaxed crystal in HSE06+D3. Its stresses are corrected for a coarse k-mesh by runs of r²SCAN+rVV10."], "caution": "Some of these results are doubtful; see the notes after them.", "values": {"bulk modulus": 221, "isotropic shear modulus": 81.0, "isotropic Poisson's ratio": 0.337, "elastic constant C₁₁": 308, "elastic constant C₁₂": 178, "elastic constant C₄₄": 93.8}, "minus_measured": {"bulk modulus": 25, "isotropic shear modulus": 12.2, "isotropic Poisson's ratio": -0.003, "elastic constant C₁₁": 42, "elastic constant C₁₂": 17, "elastic constant C₄₄": 11.3}, "vCPU_hours": 1.7, "longest_run": "Our DFT code, HSE06+D3 single point for the elastic constants (1 atom, 16×16×16 k-mesh): 2.4 min on 16 vCPUs (Intel Xeon)", "notes_on_the_results": {"notes": ["With 4,096 k-points on the coarse mesh in place of 2,744, the bulk and shear moduli are 226 and 82.2 GPa, and single strains' stiffnesses move by up to 3%."]}}, {"method": "HSEsol", "program": "our DFT code", "structure_from": "HSEsol", "calculation": "small strains in a hybrid", "notes": ["Our DFT code strained the relaxed crystal in HSEsol. Its stresses are corrected for a coarse k-mesh by runs of r²SCAN."], "caution": "Some of these results are doubtful; see the notes after them.", "values": {"bulk modulus": 215, "isotropic shear modulus": 73.4, "isotropic Poisson's ratio": 0.347, "elastic constant C₁₁": 294, "elastic constant C₁₂": 175, "elastic constant C₄₄": 84.4}, "minus_measured": {"bulk modulus": 19, "isotropic shear modulus": 4.6, "isotropic Poisson's ratio": 0.007, "elastic constant C₁₁": 28, "elastic constant C₁₂": 14, "elastic constant C₄₄": 1.9}, "vCPU_hours": 1.4, "longest_run": "Our DFT code, HSEsol single point for the elastic constants (1 atom, 16×16×16 k-mesh): 1.9 min on 16 vCPUs (Intel Xeon)", "notes_on_the_results": {"notes": ["With 4,096 k-points on the coarse mesh in place of 2,744, the bulk and shear moduli are 219 and 74.8 GPa, and single strains' stiffnesses move by up to 4%."]}}, {"method": "r²SCANh", "program": "our DFT code", "structure_from": "r²SCANh", "calculation": "small strains in a hybrid", "notes": ["Our DFT code strained the relaxed crystal in r²SCANh. Its stresses are corrected for a coarse k-mesh by runs of r²SCAN.", "With unscreened exchange a metal's shear constants may be further off."], "caution": "Some of these results are doubtful; see the notes after them.", "values": {"bulk modulus": 207, "isotropic shear modulus": 71.1, "isotropic Poisson's ratio": 0.346, "elastic constant C₁₁": 282, "elastic constant C₁₂": 169, "elastic constant C₄₄": 82.9}, "minus_measured": {"bulk modulus": 11, "isotropic shear modulus": 2.3, "isotropic Poisson's ratio": 0.006, "elastic constant C₁₁": 16, "elastic constant C₁₂": 8, "elastic constant C₄₄": 0.4}, "vCPU_hours": 1.9, "longest_run": "Our DFT code, r²SCANh single point for the elastic constants (1 atom, 16×16×16 k-mesh): 2.1 min on 16 vCPUs (Intel Xeon)", "notes_on_the_results": {"notes": ["With 4,096 k-points on the coarse mesh in place of 2,744, the bulk and shear moduli are 212 and 71.9 GPa, and single strains' stiffnesses move by up to 3%."]}}], "the RPA": [{"method": "RPA", "program": "VASP 6.6.1; our DFT code", "structure_from": "r²SCAN", "calculation": "the RPA on the bulk modulus", "uncertainty_of_the_calculation": {"bulk modulus": 13}, "values": {"bulk modulus": 200}, "minus_measured": {"bulk modulus": 4}}]}, "without_a_value": [{"methods": ["AFQMC on the volume, on r²SCAN in our DFT code"], "why": "Our set-up doesn't run it: AFQMC isn't set up for Ta, for want of an atomic dataset with which its Hartree–Fock and RPA parts are known to be sound."}, {"methods": ["small strains in a hybrid, on PBE0 in our DFT code"], "why": "It ran, and gave no value of this that we count. Its report says: There are no reliable elastic constants in PBE0. A strained cell lies 2.1 meV per atom lower than it would if its stress were linear in the strain, so the stresses give no reliable elastic constants. That can happen where a strain lets an open shell's orbitals or spins settle into another state, or where the crystal is near an instability."}, {"methods": ["small strains in a hybrid, on r²SCAN0 in our DFT code"], "why": "It ran, and gave no value of this that we count. Its report says: There are no reliable elastic constants in r²SCAN0. A strained cell lies 1.4 meV per atom lower than it would if its stress were linear in the strain, so the stresses give no reliable elastic constants. That can happen where a strain lets an open shell's orbitals or spins settle into another state, or where the crystal is near an instability."}], "notes_on_the_results": {"notes_on_several_methods": [{"methods": ["B3LYP", "HSE06", "HSE06+D3", "HSEsol", "r²SCANh"], "note": "r²SCAN has next to no gap there, so that correction is rough."}]}}